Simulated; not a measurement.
{"formula": "Rh", "space_group": "Fm-3m", "property": "Sommerfeld coefficient", "units": {"Sommerfeld coefficient": "mJ/(mol K²)"}, "notes": ["A measured coefficient includes the enhancement of the electrons' mass by phonons and by spin fluctuations.", "The measured volume is a single paper's, mostly at room temperature, and other papers' can differ from it by 1 or 2%.", "A value from a ground state's bands leaves out spin–orbit coupling.", "The starting structure is a measured one from the Crystallography Open Database, with 1 atom in the primitive cell.", "A method without structure_from relaxed the crystal itself. Its time sums all of its runs on this crystal, with any search of magnetic orders. A method with structure_from starts from that ground state, whose runs its time leaves out, and so does one with relaxed_again_from, which then relaxes the crystal by its own method. Runs on elements and free atoms, which many crystals share, are mostly left out too. Machines differ, so like runs' times can differ severalfold. K-points are counted before symmetry."], "measured": [{"quantity": "Sommerfeld coefficient", "value": 4.65, "conditions": "from 1.8 to 4.2 K, from the heat capacity", "source": "quoted by Furukawa et al., Journal of Physical and Chemical Reference Data, 1974"}], "calculated": {"the local density approximation": [{"method": "LDA's bands alone, averaged over about 0.1 eV", "program": "our DFT code", "values": {"Sommerfeld coefficient": 2.82}, "minus_measured": {"Sommerfeld coefficient": -1.83}, "volume_above_measured_percent": -3.8, "vCPU_hours": 0.066, "longest_run": "Our DFT code, LDA single point (2 atoms, 2,048 k-points, spin-polarised, light settings): 45 s on 4 vCPUs (AMD EPYC)"}], "GGAs": [{"method": "AM05's bands alone, averaged over about 0.1 eV", "program": "VASP 6.6.1", "values": {"Sommerfeld coefficient": 2.93}, "minus_measured": {"Sommerfeld coefficient": -1.72}, "volume_above_measured_percent": -2.4}, {"method": "BLYP's bands alone, averaged over about 0.1 eV", "program": "our DFT code", "values": {"Sommerfeld coefficient": 3.54}, "minus_measured": {"Sommerfeld coefficient": -1.11}, "volume_above_measured_percent": 7.8, "vCPU_hours": 0.026, "longest_run": "Our DFT code, BLYP single point (2 atoms, 2,048 k-points, spin-polarised, light settings): 7 s on 4 vCPUs (Intel Xeon)"}, {"method": "PBE's bands alone, averaged over about 0.1 eV", "program": "our DFT code", "values": {"Sommerfeld coefficient": 3.19}, "minus_measured": {"Sommerfeld coefficient": -1.46}, "volume_above_measured_percent": 2.1, "vCPU_hours": 0.023, "longest_run": "Our DFT code, PBE single point (2 atoms, 2,048 k-points, spin-polarised, light settings): 4 s on 4 vCPUs (AMD EPYC)"}, {"method": "PBEsol's bands alone, averaged over about 0.1 eV", "program": "our DFT code", "values": {"Sommerfeld coefficient": 2.96}, "minus_measured": {"Sommerfeld coefficient": -1.69}, "volume_above_measured_percent": -1.8, "vCPU_hours": 0.023, "longest_run": "Our DFT code, PBEsol single point (2 atoms, 2,048 k-points, spin-polarised, light settings): 5 s on 4 vCPUs (AMD EPYC)"}, {"method": "revPBE's bands alone, averaged over about 0.1 eV", "program": "our DFT code", "values": {"Sommerfeld coefficient": 3.27}, "minus_measured": {"Sommerfeld coefficient": -1.38}, "volume_above_measured_percent": 3.5, "vCPU_hours": 0.027, "longest_run": "Our DFT code, revPBE single point (2 atoms, 2,048 k-points, spin-polarised, light settings): 7 s on 4 vCPUs (Intel Xeon)"}, {"method": "RPBE's bands alone, averaged over about 0.1 eV", "program": "our DFT code", "values": {"Sommerfeld coefficient": 3.3}, "minus_measured": {"Sommerfeld coefficient": -1.35}, "volume_above_measured_percent": 4.0, "vCPU_hours": 0.027, "longest_run": "Our DFT code, RPBE single point (2 atoms, 2,048 k-points, spin-polarised, light settings): 6 s on 4 vCPUs (Intel Xeon)"}], "GGAs with dispersion forces": [{"method": "BEEF-vdW's bands alone, averaged over about 0.1 eV", "program": "VASP 6.6.1", "values": {"Sommerfeld coefficient": 3.3}, "minus_measured": {"Sommerfeld coefficient": -1.35}, "volume_above_measured_percent": 4.0}, {"method": "optB86b-vdW's bands alone, averaged over about 0.1 eV", "program": "VASP 6.6.1", "values": {"Sommerfeld coefficient": 3.06}, "minus_measured": {"Sommerfeld coefficient": -1.59}, "volume_above_measured_percent": 0.2}, {"method": "optB88-vdW's bands alone, averaged over about 0.1 eV", "program": "VASP 6.6.1", "values": {"Sommerfeld coefficient": 3.15}, "minus_measured": {"Sommerfeld coefficient": -1.5}, "volume_above_measured_percent": 2.3}, {"method": "PBE+D3's bands alone, averaged over about 0.1 eV", "program": "our DFT code", "values": {"Sommerfeld coefficient": 3.04}, "minus_measured": {"Sommerfeld coefficient": -1.61}, "volume_above_measured_percent": -0.8, "vCPU_hours": 0.028, "longest_run": "Our DFT code, PBE+D3 single point (2 atoms, 2,048 k-points, spin-polarised, light settings): 6 s on 4 vCPUs (Intel Xeon)"}, {"method": "rev-vdW-DF2's bands alone, averaged over about 0.1 eV", "program": "VASP 6.6.1", "values": {"Sommerfeld coefficient": 3.08}, "minus_measured": {"Sommerfeld coefficient": -1.57}, "volume_above_measured_percent": 0.5}, {"method": "revPBE+D3's bands alone, averaged over about 0.1 eV", "program": "our DFT code", "values": {"Sommerfeld coefficient": 2.97}, "minus_measured": {"Sommerfeld coefficient": -1.68}, "volume_above_measured_percent": -2.1, "vCPU_hours": 0.029, "longest_run": "Our DFT code, revPBE+D3 single point (2 atoms, 2,048 k-points, spin-polarised, light settings): 7 s on 4 vCPUs (Intel Xeon)"}, {"method": "rVV10's bands alone, averaged over about 0.1 eV", "program": "VASP 6.6.1", "values": {"Sommerfeld coefficient": 3.28}, "minus_measured": {"Sommerfeld coefficient": -1.37}, "volume_above_measured_percent": 5.2}, {"method": "vdW-DF-cx's bands alone, averaged over about 0.1 eV", "program": "VASP 6.6.1", "values": {"Sommerfeld coefficient": 2.99}, "minus_measured": {"Sommerfeld coefficient": -1.66}, "volume_above_measured_percent": -1.2}, {"method": "vdW-DF2's bands alone, averaged over about 0.1 eV", "program": "VASP 6.6.1", "values": {"Sommerfeld coefficient": 3.68}, "minus_measured": {"Sommerfeld coefficient": -0.97}, "volume_above_measured_percent": 11.8}, {"method": "vdW-DF3-opt2's bands alone, averaged over about 0.1 eV", "program": "VASP 6.6.1", "values": {"Sommerfeld coefficient": 3.06}, "minus_measured": {"Sommerfeld coefficient": -1.59}, "volume_above_measured_percent": 0.2}], "meta-GGAs": [{"method": "LAK's bands alone, averaged over about 0.1 eV", "program": "VASP 6.6.1", "values": {"Sommerfeld coefficient": 3.14}, "minus_measured": {"Sommerfeld coefficient": -1.51}, "volume_above_measured_percent": 5.4}, {"method": "MS2's bands alone, averaged over about 0.1 eV", "program": "VASP 6.6.1", "values": {"Sommerfeld coefficient": 2.73}, "minus_measured": {"Sommerfeld coefficient": -1.92}, "volume_above_measured_percent": -1.5}, {"method": "OFR2's bands alone, averaged over about 0.1 eV", "program": "VASP 6.6.1", "values": {"Sommerfeld coefficient": 2.97}, "minus_measured": {"Sommerfeld coefficient": -1.68}, "volume_above_measured_percent": -1.3}, {"method": "revTPSS's bands alone, averaged over about 0.1 eV", "program": "VASP 6.6.1", "values": {"Sommerfeld coefficient": 2.92}, "minus_measured": {"Sommerfeld coefficient": -1.73}, "volume_above_measured_percent": -1.6}, {"method": "r²SCAN's bands alone, averaged over about 0.1 eV", "program": "our DFT code", "values": {"Sommerfeld coefficient": 2.93}, "minus_measured": {"Sommerfeld coefficient": -1.72}, "volume_above_measured_percent": -0.2, "vCPU_hours": 0.032, "longest_run": "Our DFT code, r²SCAN single point (2 atoms, 2,048 k-points, spin-polarised, light settings): 8 s on 4 vCPUs (AMD EPYC)"}, {"method": "r²SCAN's bands alone, averaged over about 0.1 eV", "program": "VASP 6.6.1", "values": {"Sommerfeld coefficient": 2.9}, "minus_measured": {"Sommerfeld coefficient": -1.75}, "volume_above_measured_percent": -0.2}, {"method": "r²SCAN+D3's bands alone, averaged over about 0.1 eV", "program": "our DFT code", "values": {"Sommerfeld coefficient": 2.87}, "minus_measured": {"Sommerfeld coefficient": -1.78}, "volume_above_measured_percent": -1.5, "vCPU_hours": 0.043, "longest_run": "Our DFT code, r²SCAN+D3 single point (2 atoms, 2,048 k-points, spin-polarised, light settings): 12 s on 4 vCPUs (Intel Xeon)"}, {"method": "r²SCAN+D4's bands alone, averaged over about 0.1 eV", "program": "our DFT code", "values": {"Sommerfeld coefficient": 2.89}, "minus_measured": {"Sommerfeld coefficient": -1.76}, "volume_above_measured_percent": -1.2, "vCPU_hours": 0.084, "longest_run": "Our DFT code, r²SCAN+D4 single point (2 atoms, 2,048 k-points, spin-polarised, light settings): 50 s on 4 vCPUs (AMD EPYC)"}, {"method": "r²SCAN+rVV10's bands alone, averaged over about 0.1 eV", "program": "our DFT code", "values": {"Sommerfeld coefficient": 2.88}, "minus_measured": {"Sommerfeld coefficient": -1.77}, "volume_above_measured_percent": -1.2, "vCPU_hours": 0.046, "longest_run": "Our DFT code, r²SCAN+rVV10 single point (2 atoms, 2,048 k-points, spin-polarised, light settings): 9 s on 4 vCPUs (AMD EPYC)"}, {"method": "SCAN's bands alone, averaged over about 0.1 eV", "program": "VASP 6.6.1", "values": {"Sommerfeld coefficient": 2.81}, "minus_measured": {"Sommerfeld coefficient": -1.84}, "volume_above_measured_percent": -1.4}]}}